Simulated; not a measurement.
{"formula": "Ni2TiSn", "space_group": "Fm-3m", "property": "magnetic order and moments", "units": {}, "notes": ["The measured volume is a single paper's, mostly at room temperature, and other papers' can differ from it by 1 or 2%.", "The starting structure is a measured one from the Crystallography Open Database, with 4 atoms in the primitive cell.", "Each ground state has the lowest of a few collinear magnetic orders, which needn't be the real crystal's.", "A method without structure_from relaxed the crystal itself. Its time sums all of its runs on this crystal, with any search of magnetic orders. A method with structure_from starts from that ground state, whose runs its time leaves out, and so does one with relaxed_again_from, which then relaxes the crystal by its own method. Runs on elements and free atoms, which many crystals share, are mostly left out too. Machines differ, so like runs' times can differ severalfold. K-points are counted before symmetry."], "measured": [{"quantity": "magnetic order", "value": "none", "source": "quoted by Chatterjee et al., arXiv:2204.13462, 2022"}], "calculated": {"the local density approximation": [{"method": "LDA, among collinear orders", "program": "our DFT code", "values": {"magnetic order": "none"}, "volume_above_measured_percent": -5.4, "vCPU_hours": 0.066, "longest_run": "Our DFT code, LDA single point (8 atoms, 432 k-points, spin-polarised, light settings): 10 s on 4 vCPUs (AMD EPYC)"}], "GGAs": [{"method": "AM05, among collinear orders", "program": "VASP 6.6.1", "values": {"magnetic order": "none"}, "volume_above_measured_percent": -2.7}, {"method": "BLYP, among collinear orders", "program": "our DFT code", "values": {"magnetic order": "none"}, "volume_above_measured_percent": 6.4, "vCPU_hours": 0.059, "longest_run": "Our DFT code, BLYP single point (8 atoms, 256 k-points, spin-polarised, light settings): 9 s on 4 vCPUs (AMD EPYC)"}, {"method": "PBE, among collinear orders", "program": "VASP 6.6.1", "values": {"magnetic order": "none"}, "volume_above_measured_percent": 1.9}, {"method": "PBE, among collinear orders", "program": "our DFT code", "values": {"magnetic order": "none"}, "volume_above_measured_percent": 1.8, "vCPU_hours": 0.058, "longest_run": "Our DFT code, PBE single point (8 atoms, 256 k-points, spin-polarised, light settings): 9 s on 4 vCPUs (Intel Xeon)"}, {"method": "PBEsol, among collinear orders", "program": "our DFT code", "values": {"magnetic order": "none"}, "volume_above_measured_percent": -2.5, "vCPU_hours": 0.058, "longest_run": "Our DFT code, PBEsol relaxation (4 atoms, 16×16×16 k-mesh, 4 steps): 8 s on 4 vCPUs (AMD EPYC)"}, {"method": "PBEsol, among collinear orders", "program": "VASP 6.6.1", "values": {"magnetic order": "none"}, "volume_above_measured_percent": -2.4}, {"method": "revPBE, among collinear orders", "program": "our DFT code", "values": {"magnetic order": "none"}, "volume_above_measured_percent": 3.6, "vCPU_hours": 0.064, "longest_run": "Our DFT code, revPBE relaxation (4 atoms, 15×15×15 k-mesh, 4 steps): 9 s on 4 vCPUs (Intel Xeon)"}, {"method": "RPBE, among collinear orders", "program": "our DFT code", "values": {"magnetic order": "none"}, "volume_above_measured_percent": 4.4, "vCPU_hours": 0.063, "longest_run": "Our DFT code, RPBE relaxation (4 atoms, 15×15×15 k-mesh, 4 steps): 9 s on 4 vCPUs (Intel Xeon)"}], "GGAs with dispersion forces": [{"method": "BEEF-vdW, among collinear orders", "program": "VASP 6.6.1", "values": {"magnetic order": "none"}, "volume_above_measured_percent": 2.9}, {"method": "optB86b-vdW, among collinear orders", "program": "VASP 6.6.1", "values": {"magnetic order": "none"}, "volume_above_measured_percent": -0.7}, {"method": "optB88-vdW, among collinear orders", "program": "VASP 6.6.1", "values": {"magnetic order": "none"}, "volume_above_measured_percent": 1.1}, {"method": "PBE+D3, among collinear orders", "program": "our DFT code", "values": {"magnetic order": "none"}, "volume_above_measured_percent": -2.0, "vCPU_hours": 0.057, "longest_run": "Our DFT code, PBE+D3 relaxation (4 atoms, 16×16×16 k-mesh, 4 steps): 10 s on 4 vCPUs (Intel Xeon)"}, {"method": "rev-vdW-DF2, among collinear orders", "program": "VASP 6.6.1", "values": {"magnetic order": "none"}, "volume_above_measured_percent": -0.3}, {"method": "revPBE+D3, among collinear orders", "program": "our DFT code", "values": {"magnetic order": "none"}, "volume_above_measured_percent": -3.7, "vCPU_hours": 0.063, "longest_run": "Our DFT code, revPBE+D3 single point (8 atoms, 256 k-points, spin-polarised, light settings): 8 s on 4 vCPUs (Intel Xeon)"}, {"method": "rVV10, among collinear orders", "program": "VASP 6.6.1", "values": {"magnetic order": "none"}, "volume_above_measured_percent": 3.1}, {"method": "vdW-DF-cx, among collinear orders", "program": "VASP 6.6.1", "values": {"magnetic order": "none"}, "volume_above_measured_percent": -1.9}, {"method": "vdW-DF2, among collinear orders", "program": "VASP 6.6.1", "values": {"magnetic order": "none"}, "volume_above_measured_percent": 9.1}, {"method": "vdW-DF3-opt2, among collinear orders", "program": "VASP 6.6.1", "values": {"magnetic order": "none"}, "volume_above_measured_percent": -0.6}], "meta-GGAs": [{"method": "LAK, among collinear orders", "program": "VASP 6.6.1", "values": {"magnetic order": "none"}, "volume_above_measured_percent": 3.3}, {"method": "MS2, among collinear orders", "program": "VASP 6.6.1", "values": {"magnetic order": "none"}, "volume_above_measured_percent": -2.1}, {"method": "OFR2, among collinear orders", "program": "VASP 6.6.1", "values": {"magnetic order": "none"}, "volume_above_measured_percent": -2.1}, {"method": "r²SCAN+D3, among collinear orders", "program": "our DFT code", "values": {"magnetic order": "none"}, "volume_above_measured_percent": -2.7, "vCPU_hours": 0.064, "longest_run": "Our DFT code, r²SCAN+D3 relaxation (4 atoms, 16×16×16 k-mesh, 4 steps): 10 s on 4 vCPUs (AMD EPYC)"}, {"method": "r²SCAN+D4, among collinear orders", "program": "our DFT code", "values": {"magnetic order": "none"}, "volume_above_measured_percent": -1.9, "vCPU_hours": 0.073, "longest_run": "Our DFT code, r²SCAN+D4 relaxation (4 atoms, 16×16×16 k-mesh, 4 steps): 11 s on 4 vCPUs (Intel Xeon)"}, {"method": "r²SCAN+rVV10, among collinear orders", "program": "our DFT code", "values": {"magnetic order": "none"}, "volume_above_measured_percent": -2.1, "vCPU_hours": 0.13, "longest_run": "Our DFT code, r²SCAN+rVV10 relaxation (4 atoms, 16×16×16 k-mesh, 4 steps): 14 s on 16 vCPUs (Intel Xeon)"}, {"method": "r²SCAN, among collinear orders", "program": "our DFT code", "values": {"magnetic order": "none"}, "volume_above_measured_percent": -1.1, "vCPU_hours": 0.081, "longest_run": "Our DFT code, r²SCAN relaxation (4 atoms, 16×16×16 k-mesh, 3 steps): 12 s on 4 vCPUs (Intel Xeon)"}, {"method": "r²SCAN, among collinear orders", "program": "VASP 6.6.1", "values": {"magnetic order": "none"}, "volume_above_measured_percent": -1.1}, {"method": "r²SCAN, among collinear orders", "program": "ABINIT 10.8.3", "values": {"magnetic order": "none"}, "volume_above_measured_percent": -0.7}], "hybrid functionals": [{"method": "B3LYP, among a few collinear orders from r²SCAN's search", "program": "our DFT code", "values": {"magnetic order": "none"}, "volume_above_measured_percent": 2.2, "vCPU_hours": 1.3, "longest_run": "Our DFT code, B3LYP single point (4 atoms, 7×7×7 k-mesh, spin-polarised): 1.9 min on 16 vCPUs (Intel Xeon)"}, {"method": "HSE06+D3, among a few collinear orders from r²SCAN's search", "program": "our DFT code", "values": {"magnetic order": "none"}, "volume_above_measured_percent": -6.3, "vCPU_hours": 1.2, "longest_run": "Our DFT code, HSE06+D3 relaxation (4 atoms, 432 k-points, 5 steps): 96 s on 16 vCPUs (Intel Xeon)"}, {"method": "HSE06, among a few collinear orders from r²SCAN's search", "program": "our DFT code", "values": {"magnetic order": "none"}, "volume_above_measured_percent": -1.6, "vCPU_hours": 1.2, "longest_run": "Our DFT code, HSE06 relaxation (4 atoms, 7×7×7 k-mesh, 4 steps): 2.2 min on 16 vCPUs (AMD EPYC)"}, {"method": "HSEsol, among a few collinear orders from r²SCAN's search", "program": "our DFT code", "values": {"magnetic order": "none"}, "volume_above_measured_percent": -4.4, "vCPU_hours": 0.98, "longest_run": "Our DFT code, HSEsol relaxation (4 atoms, 7×7×7 k-mesh, 5 steps): 79 s on 16 vCPUs (Intel Xeon)"}, {"method": "PBE0, among a few collinear orders from r²SCAN's search", "program": "our DFT code", "values": {"magnetic order": "none"}, "volume_above_measured_percent": -1.8, "vCPU_hours": 3.1, "longest_run": "Our DFT code, PBE0 relaxation (4 atoms, 7×7×7 k-mesh, spin-polarised, 4 steps): 3.5 min on 16 vCPUs (Intel Xeon)"}, {"method": "r²SCAN0, among a few collinear orders from r²SCAN's search", "program": "our DFT code", "qualified_as": {"magnetic order": "its energy against the other sort of order wasn't established"}, "values": {"magnetic order": "ferromagnetic"}, "volume_above_measured_percent": -3.2, "vCPU_hours": 3.0, "longest_run": "Our DFT code, r²SCAN0 single point (4 atoms, 7×7×7 k-mesh, spin-polarised): 3.6 min on 16 vCPUs (Intel Xeon)"}, {"method": "r²SCANh, among a few collinear orders from r²SCAN's search", "program": "our DFT code", "values": {"magnetic order": "none"}, "volume_above_measured_percent": -2.0, "vCPU_hours": 0.94, "longest_run": "Our DFT code, r²SCANh single point (4 atoms, 7×7×7 k-mesh, spin-polarised): 81 s on 16 vCPUs (AMD EPYC)"}]}, "without_a_value": [{"methods": ["PBE+U in our DFT code"], "why": "Our set-up doesn't run it: PBE+U's Hubbard U and elements' energies were fitted to oxides, and don't hold in an alloy."}, {"methods": ["SCAN in VASP"], "why": "Our set-up doesn't run it."}, {"methods": ["revTPSS in VASP"], "why": "Our set-up doesn't run it."}, {"methods": ["r²SCAN-L in VASP"], "why": "Our set-up doesn't run it."}]}